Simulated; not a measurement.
{"formula": "Y3Fe5O12", "space_group": "Ia-3d", "property": "permittivity and refractive index", "units": {}, "notes": ["An index that is measured with visible or near-infrared light lies above its long-wavelength limit, and the more so the nearer the light is to the gap.", "The starting structure is a measured one from the Crystallography Open Database, with 80 atoms in the primitive cell.", "The ground states with a U are in r²SCAN+U (U = 2.5 eV on Fe) and PBE+U (U = 3.5 eV on Fe).", "Each ground state has the lowest of a few collinear magnetic orders, which needn't be the real crystal's.", "A method without structure_from relaxed the crystal itself. Its time sums all of its runs on this crystal, with any search of magnetic orders. A method with structure_from starts from that ground state, whose runs its time leaves out, and so does one with relaxed_again_from, which then relaxes the crystal by its own method. Runs on elements and free atoms, which many crystals share, are mostly left out too. Machines differ, so like runs' times can differ severalfold. K-points are counted before symmetry."], "caution": "Some of these results are doubtful; see the notes after them.", "measured": [{"quantity": "refractive index", "value": 2.168, "conditions": "for light of 3.0 μm, by minimum deviation, on a single crystal", "source": "Johnson and Walton, British Journal of Applied Physics, 1965"}], "calculated": {"GGAs": [{"method": "BLYP, of the electrons alone, at long wavelengths", "program": "dft", "structure_from": "BLYP", "calculation": "the dielectric response", "magnetic_order_of_its_ground_state": "ferrimagnetic", "caution": "Some of these results are doubtful; see the notes after them.", "values": {"refractive index": 3.09}, "minus_measured": {"refractive index": 0.92}, "vCPU_hours": 137, "longest_run": "BLYP DFPT Γ-point phonons, permittivity and Born charges with their ground state (80 atoms, 4×4×4 k-mesh, spin-polarised): 4.3 h on 32 vCPUs (AMD EPYC)", "notes_on_the_results": {"notes": ["In BLYP, whose gaps are usually too narrow, the least direct gap is only 0.67 eV, so the index and the figures that follow from it may be too large."]}}, {"method": "PBE, of the electrons alone, at long wavelengths", "program": "dft", "structure_from": "PBE", "calculation": "the dielectric response", "magnetic_order_of_its_ground_state": "ferrimagnetic", "caution": "Some of these results are doubtful; see the notes after them.", "values": {"refractive index": 3.06}, "minus_measured": {"refractive index": 0.89}, "vCPU_hours": 125, "longest_run": "PBE DFPT Γ-point phonons, permittivity and Born charges with their ground state (80 atoms, 4×4×4 k-mesh, spin-polarised): 3.9 h on 32 vCPUs (AMD EPYC)", "notes_on_the_results": {"notes": ["In PBE, whose gaps are usually too narrow, the least direct gap is only 0.74 eV, so the index and the figures that follow from it may be too large."]}}, {"method": "PBEsol, of the electrons alone, at long wavelengths", "program": "dft", "structure_from": "PBEsol", "calculation": "the dielectric response", "magnetic_order_of_its_ground_state": "ferrimagnetic", "caution": "Some of these results are doubtful; see the notes after them.", "values": {"refractive index": 3.29}, "minus_measured": {"refractive index": 1.12}, "vCPU_hours": 139, "longest_run": "PBEsol DFPT Γ-point phonons, permittivity and Born charges with their ground state (80 atoms, 4×4×4 k-mesh, spin-polarised): 4.3 h on 32 vCPUs (AMD EPYC)", "notes_on_the_results": {"notes": ["In PBEsol, whose gaps are usually too narrow, the least direct gap is only 0.53 eV, so the index and the figures that follow from it may be too large."]}}, {"method": "PBEsol, on the structure from r²SCAN+U, of the electrons alone, at long wavelengths", "program": "dft", "structure_from": "r²SCAN+U", "calculation": "the electrons' response", "magnetic_order_of_its_ground_state": "ferrimagnetic", "values": {"refractive index": 3.16}, "minus_measured": {"refractive index": 0.99}, "vCPU_hours": 5.8, "longest_run": "PBEsol DFPT permittivity and Born charges with their ground state (80 atoms, 3×3×3 k-mesh, 6×6×6 k-mesh for the field's response in a reduced basis, spin-polarised): 11 min on 32 vCPUs (AMD EPYC)"}, {"method": "revPBE, of the electrons alone, at long wavelengths", "program": "dft", "structure_from": "revPBE", "calculation": "the dielectric response", "magnetic_order_of_its_ground_state": "ferrimagnetic", "caution": "Some of these results are doubtful; see the notes after them.", "values": {"refractive index": 2.94}, "minus_measured": {"refractive index": 0.77}, "vCPU_hours": 35, "longest_run": "revPBE DFPT Γ-point phonons, permittivity and Born charges with their ground state (80 atoms, 3×3×3 k-mesh, 4×4×4 k-mesh for the field's response in a reduced basis, spin-polarised): 66 min on 32 vCPUs (AMD EPYC)", "notes_on_the_results": {"notes": ["In revPBE, whose gaps are usually too narrow, the least direct gap is only 0.83 eV, so the index and the figures that follow from it may be too large."]}}, {"method": "RPBE, of the electrons alone, at long wavelengths", "program": "dft", "structure_from": "RPBE", "calculation": "the dielectric response", "magnetic_order_of_its_ground_state": "ferrimagnetic", "caution": "Some of these results are doubtful; see the notes after them.", "values": {"refractive index": 2.91}, "minus_measured": {"refractive index": 0.74}, "vCPU_hours": 30, "longest_run": "RPBE DFPT Γ-point phonons, permittivity and Born charges with their ground state (80 atoms, 3×3×3 k-mesh, 4×4×4 k-mesh for the field's response in a reduced basis, spin-polarised): 57 min on 32 vCPUs (AMD EPYC)", "notes_on_the_results": {"notes": ["In RPBE, whose gaps are usually too narrow, the least direct gap is only 0.86 eV, so the index and the figures that follow from it may be too large."]}}], "GGAs with dispersion forces": [{"method": "PBE+D3, of the electrons alone, at long wavelengths", "program": "dft", "structure_from": "PBE+D3", "calculation": "the dielectric response", "magnetic_order_of_its_ground_state": "ferrimagnetic", "caution": "Some of these results are doubtful; see the notes after them.", "values": {"refractive index": 3.11}, "minus_measured": {"refractive index": 0.94}, "vCPU_hours": 92, "longest_run": "PBE+D3 DFPT Γ-point phonons, permittivity and Born charges with their ground state (80 atoms, 4×4×4 k-mesh, spin-polarised): 2.9 h on 32 vCPUs (AMD EPYC)", "notes_on_the_results": {"notes": ["In PBE+D3, whose gaps are usually too narrow, the least direct gap is only 0.73 eV, so the index and the figures that follow from it may be too large."]}}, {"method": "revPBE+D3, of the electrons alone, at long wavelengths", "program": "dft", "structure_from": "revPBE+D3", "calculation": "the dielectric response", "magnetic_order_of_its_ground_state": "ferrimagnetic", "caution": "Some of these results are doubtful; see the notes after them.", "values": {"refractive index": 3.01}, "minus_measured": {"refractive index": 0.84}, "vCPU_hours": 27, "longest_run": "revPBE+D3 DFPT Γ-point phonons, permittivity and Born charges with their ground state (80 atoms, 3×3×3 k-mesh, 4×4×4 k-mesh for the field's response in a reduced basis, spin-polarised): 51 min on 32 vCPUs (AMD EPYC)", "notes_on_the_results": {"notes": ["In revPBE+D3, whose gaps are usually too narrow, the least direct gap is only 0.81 eV, so the index and the figures that follow from it may be too large."]}}], "functionals with a Hubbard U": [{"method": "PBE+U, of the electrons alone, at long wavelengths", "program": "dft", "structure_from": "PBE+U", "calculation": "the dielectric response", "magnetic_order_of_its_ground_state": "ferrimagnetic", "values": {"refractive index": 2.39}, "minus_measured": {"refractive index": 0.22}, "vCPU_hours": 52, "longest_run": "PBE+U DFPT Γ-point phonons, permittivity and Born charges with their ground state (80 atoms, 3×3×3 k-mesh, 4×4×4 k-mesh for the field's response in a reduced basis, spin-polarised): 97 min on 32 vCPUs (Intel Xeon)"}, {"method": "PBEsol+U, of the electrons alone, at long wavelengths, on the crystal relaxed again in that, with a U of 3.5 eV on Fe", "program": "dft", "relaxed_again_from": "r²SCAN+U", "calculation": "the dielectric response", "magnetic_order_of_its_ground_state": "ferrimagnetic", "values": {"refractive index": 2.43}, "minus_measured": {"refractive index": 0.26}, "vCPU_hours": 27, "longest_run": "PBEsol+U DFPT Γ-point phonons, permittivity and Born charges with their ground state (80 atoms, 3×3×3 k-mesh, 4×4×4 k-mesh for the field's response in a reduced basis, spin-polarised): 45 min on 32 vCPUs (AMD EPYC)"}, {"method": "r²SCAN+U with independent particles and r²SCAN+U's gap, at 589 nm", "program": "dft", "structure_from": "r²SCAN+U", "calculation": "an absorption spectrum", "magnetic_order_of_its_ground_state": "ferrimagnetic", "qualified_as": {"refractive index": "not at the measured wavelength"}, "values": {"refractive index": 2.34}, "vCPU_hours": 15, "longest_run": "r²SCAN+U single point with independent-particle optics (80 atoms, 4×4×4 k-mesh, 374 empty bands, spin-polarised): 27 min on 32 vCPUs (AMD EPYC)", "time_is_shared_with": ["r²SCAN+U with independent particles and r²SCAN+U's gap, at long wavelengths"]}, {"method": "r²SCAN+U with independent particles and r²SCAN+U's gap, at long wavelengths", "program": "dft", "structure_from": "r²SCAN+U", "calculation": "an absorption spectrum", "magnetic_order_of_its_ground_state": "ferrimagnetic", "values": {"refractive index": 2.2}, "minus_measured": {"refractive index": 0.03}, "vCPU_hours": 15, "longest_run": "r²SCAN+U single point with independent-particle optics (80 atoms, 4×4×4 k-mesh, 374 empty bands, spin-polarised): 27 min on 32 vCPUs (AMD EPYC)", "time_is_shared_with": ["r²SCAN+U with independent particles and r²SCAN+U's gap, at 589 nm"]}], "hybrid functionals": [{"method": "B3LYP, of the electrons alone, at long wavelengths", "program": "dft", "structure_from": "B3LYP", "calculation": "the dielectric response", "magnetic_order_of_its_ground_state": "ferrimagnetic, undecided", "values": {"refractive index": 2.2}, "minus_measured": {"refractive index": 0.03}, "vCPU_hours": 337, "longest_run": "B3LYP DFPT Γ-point phonons with their ground state (80 atoms, 2×2×2 k-mesh, spin-polarised): 9.3 h on 32 vCPUs (AMD EPYC)"}, {"method": "HSE06+D3, of the electrons alone, at long wavelengths", "program": "dft", "structure_from": "HSE06+D3", "calculation": "the dielectric response", "magnetic_order_of_its_ground_state": "ferrimagnetic", "values": {"refractive index": 2.15}, "minus_measured": {"refractive index": -0.02}, "vCPU_hours": 146, "longest_run": "HSE06+D3 DFPT Γ-point phonons with their ground state (80 atoms, 2×2×2 k-mesh, spin-polarised): 2.3 h on 32 vCPUs (AMD EPYC)"}, {"method": "HSE06, of the electrons alone, at long wavelengths", "program": "dft", "structure_from": "HSE06", "calculation": "the dielectric response", "magnetic_order_of_its_ground_state": "ferrimagnetic, undecided", "values": {"refractive index": 2.14}, "minus_measured": {"refractive index": -0.03}, "vCPU_hours": 401, "longest_run": "HSE06 DFPT Γ-point phonons with their ground state, unfinished (80 atoms, 2×2×2 k-mesh, spin-polarised): 10 h on 32 vCPUs (AMD EPYC)"}, {"method": "HSE06, of the electrons alone, at long wavelengths", "program": "dft", "structure_from": "HSE06+D3", "calculation": "the dielectric response", "magnetic_order_of_its_ground_state": "ferrimagnetic, undecided", "values": {"refractive index": 2.15}, "minus_measured": {"refractive index": -0.02}, "vCPU_hours": 362, "longest_run": "HSE06+D3 DFPT Γ-point phonons with their ground state, unfinished (80 atoms, 2×2×2 k-mesh, spin-polarised): 10 h on 32 vCPUs (AMD EPYC)"}, {"method": "HSE06, on the structure from r²SCAN+D3, of the electrons alone, at long wavelengths", "program": "dft", "structure_from": "r²SCAN+D3", "calculation": "the dielectric response", "magnetic_order_of_its_ground_state": "ferrimagnetic", "values": {"refractive index": 2.15}, "minus_measured": {"refractive index": -0.02}, "vCPU_hours": 46, "longest_run": "HSE06 DFPT permittivity and Born charges with their ground state (80 atoms, 2×2×2 k-mesh, spin-polarised): 74 min on 32 vCPUs (AMD EPYC)"}, {"method": "HSE06, on the structure from r²SCAN+D4, of the electrons alone, at long wavelengths", "program": "dft", "structure_from": "r²SCAN+D4", "calculation": "the dielectric response", "magnetic_order_of_its_ground_state": "ferrimagnetic", "values": {"refractive index": 2.15}, "minus_measured": {"refractive index": -0.02}, "vCPU_hours": 86, "longest_run": "HSE06 DFPT permittivity and Born charges with their ground state (80 atoms, 2×2×2 k-mesh, spin-polarised): 2.5 h on 32 vCPUs (Intel Xeon)"}, {"method": "HSE06, on the structure from r²SCAN+rVV10, of the electrons alone, at long wavelengths", "program": "dft", "structure_from": "r²SCAN+rVV10", "calculation": "the dielectric response", "magnetic_order_of_its_ground_state": "ferrimagnetic", "values": {"refractive index": 2.15}, "minus_measured": {"refractive index": -0.02}, "vCPU_hours": 91, "longest_run": "HSE06 DFPT permittivity and Born charges with their ground state (80 atoms, 2×2×2 k-mesh, spin-polarised): 2.7 h on 32 vCPUs (Intel Xeon)"}, {"method": "HSE06, on the structure from r²SCAN+U, of the electrons alone, at long wavelengths", "program": "dft", "structure_from": "r²SCAN+U", "calculation": "the dielectric response", "magnetic_order_of_its_ground_state": "ferrimagnetic", "values": {"refractive index": 2.14}, "minus_measured": {"refractive index": -0.03}, "vCPU_hours": 46, "longest_run": "HSE06 DFPT permittivity and Born charges with their ground state (80 atoms, 2×2×2 k-mesh, spin-polarised): 68 min on 32 vCPUs (AMD EPYC)"}, {"method": "HSE06, on the structure from r²SCAN, of the electrons alone, at long wavelengths", "program": "dft", "structure_from": "r²SCAN", "calculation": "the dielectric response", "magnetic_order_of_its_ground_state": "ferrimagnetic", "values": {"refractive index": 2.14}, "minus_measured": {"refractive index": -0.03}, "vCPU_hours": 117, "longest_run": "HSE06 DFPT permittivity and Born charges with their ground state (80 atoms, 2×2×2 k-mesh, spin-polarised): 3.2 h on 32 vCPUs (Intel Xeon)"}, {"method": "HSEsol, of the electrons alone, at long wavelengths", "program": "dft", "structure_from": "HSEsol", "calculation": "the dielectric response", "magnetic_order_of_its_ground_state": "ferrimagnetic, undecided", "values": {"refractive index": 2.16}, "minus_measured": {"refractive index": -0.01}, "vCPU_hours": 348, "longest_run": "HSEsol DFPT Γ-point phonons with their ground state, unfinished (80 atoms, 2×2×2 k-mesh, spin-polarised): 10 h on 32 vCPUs (AMD EPYC)"}, {"method": "PBE0, of the electrons alone, at long wavelengths", "program": "dft", "structure_from": "PBE0", "calculation": "the dielectric response", "magnetic_order_of_its_ground_state": "ferrimagnetic, undecided", "values": {"refractive index": 2.14}, "minus_measured": {"refractive index": -0.03}, "vCPU_hours": 360, "longest_run": "PBE0 DFPT Γ-point phonons with their ground state, unfinished (80 atoms, 2×2×2 k-mesh, spin-polarised): 10 h on 32 vCPUs (AMD EPYC)"}, {"method": "r²SCAN+U with independent particles and HSE06's gap, at 589 nm", "program": "dft", "structure_from": "r²SCAN+U", "calculation": "an absorption spectrum", "magnetic_order_of_its_ground_state": "ferrimagnetic", "qualified_as": {"refractive index": "not at the measured wavelength"}, "values": {"refractive index": 2.16}, "vCPU_hours": 22, "longest_run": "r²SCAN+U single point with independent-particle optics (80 atoms, 4×4×4 k-mesh, 374 empty bands, spin-polarised): 34 min on 32 vCPUs (AMD EPYC)", "time_is_shared_with": ["r²SCAN+U with independent particles and HSE06's gap, at long wavelengths"]}, {"method": "r²SCAN+U with independent particles and HSE06's gap, at long wavelengths", "program": "dft", "structure_from": "r²SCAN+U", "calculation": "an absorption spectrum", "magnetic_order_of_its_ground_state": "ferrimagnetic", "values": {"refractive index": 2.09}, "minus_measured": {"refractive index": -0.08}, "vCPU_hours": 22, "longest_run": "r²SCAN+U single point with independent-particle optics (80 atoms, 4×4×4 k-mesh, 374 empty bands, spin-polarised): 34 min on 32 vCPUs (AMD EPYC)", "time_is_shared_with": ["r²SCAN+U with independent particles and HSE06's gap, at 589 nm"]}]}, "without_a_value": [{"methods": ["the dielectric response, on r²SCANh"], "why": "It ran, and gave no value of this that we count. Its report says: A magnet's response isn't set up here in r²SCANh."}, {"methods": ["the dielectric response, on r²SCAN0"], "why": "It ran, and gave no value of this that we count. Its report says: A magnet's response isn't set up here in r²SCAN0."}, {"methods": ["the dielectric response, on LDA"], "why": "It ran, and gave no value of this that we count. Its report says: This tool's values are printed only as calculated, and are too unsure to count as results. In LDA the least direct gap is only 0.14 eV, under our limit of 0.3 eV, below which the response to a field may not be converged."}, {"methods": ["the electrons' response (functional: r2scan)"], "why": "Our set-up doesn't run it: The response to a field isn't set up here in r²SCAN for a magnet."}, {"methods": ["an absorption spectrum (gap: G0W0)"], "why": "Our set-up doesn't run it: Our memory limits G₀W₀ to a magnetic cell of up to 280 Å³, and this one has 943."}], "notes_on_the_results": {"notes_on_several_methods": [{"methods": ["BLYP, of the electrons alone, at long wavelengths", "PBE, of the electrons alone, at long wavelengths", "PBEsol, of the electrons alone, at long wavelengths", "PBE+D3, of the electrons alone, at long wavelengths"], "note": "The k-mesh may be coarse for the vibrations. It wasn't refined further, since a small error in their forces would change the static permittivity by under 4%."}]}}